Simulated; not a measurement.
{"formula": "Hf2Au", "space_group": "I4/mmm", "property": "cell", "units": {"volume": "Å³ per atom", "a": "Å", "c": "Å"}, "notes": ["The measured volume is a single paper's, mostly at room temperature, and other papers' can differ from it by 1 or 2%.", "A calculated cell leaves out zero-point and thermal expansion, unless its method names them.", "The starting structure is a measured one from the Crystallography Open Database, with 3 atoms in the primitive cell.", "A method without structure_from relaxed the crystal itself. Its time sums all of its runs on this crystal, with any search of magnetic orders. A method with structure_from starts from that ground state, whose runs its time leaves out, and so does one with relaxed_again_from, which then relaxes the crystal by its own method. Runs on elements and free atoms, which many crystals share, are mostly left out too. Machines differ, so like runs' times can differ severalfold. K-points are counted before symmetry."], "measured": [{"quantity": "volume", "value": 20.19, "conditions": "at an unlisted temperature", "source": "Transactions of the Metallurgical Society of AIME 224, 195, 1962; COD 1510176"}, {"quantity": "a", "value": 3.231, "conditions": "at an unlisted temperature", "source": "Transactions of the Metallurgical Society of AIME 224, 195, 1962; COD 1510176"}, {"quantity": "c", "value": 11.606, "conditions": "at an unlisted temperature", "source": "Transactions of the Metallurgical Society of AIME 224, 195, 1962; COD 1510176"}], "calculated": {"learned potentials": [{"method": "MACE-MPA-0 (a learned potential that was trained on PBE), at its own relaxed structure and not DFT's", "program": "UPET 0.3.1; MACE 0.3.16; ASE 3.30", "calculation": "a look by learned potentials", "values": {"volume": 20.33}, "minus_measured": {"volume": 0.14}, "vCPU_hours": 0.21, "longest_run": "The learned potentials MACE-MPA-0, PET-MAD, PET-OMat and PET-OMATPES, relaxation in each (2 atoms): 31 s on 4 vCPUs (AMD EPYC)", "time_is_shared_with": ["PET-MAD", "PET-OMATPES", "PET-OMat"]}, {"method": "PET-MAD (a learned potential that was trained on r²SCAN), at its own relaxed structure and not DFT's", "program": "UPET 0.3.1; MACE 0.3.16; ASE 3.30", "calculation": "a look by learned potentials", "values": {"volume": 20.25}, "minus_measured": {"volume": 0.06}, "vCPU_hours": 0.21, "longest_run": "The learned potentials MACE-MPA-0, PET-MAD, PET-OMat and PET-OMATPES, relaxation in each (2 atoms): 31 s on 4 vCPUs (AMD EPYC)", "time_is_shared_with": ["PET-OMATPES", "PET-OMat", "MACE-MPA-0"]}, {"method": "PET-OMat (a learned potential that was trained on PBE), at its own relaxed structure and not DFT's", "program": "UPET 0.3.1; MACE 0.3.16; ASE 3.30", "calculation": "a look by learned potentials", "values": {"volume": 20.55}, "minus_measured": {"volume": 0.36}, "vCPU_hours": 0.21, "longest_run": "The learned potentials MACE-MPA-0, PET-MAD, PET-OMat and PET-OMATPES, relaxation in each (2 atoms): 31 s on 4 vCPUs (AMD EPYC)", "time_is_shared_with": ["PET-MAD", "PET-OMATPES", "MACE-MPA-0"]}, {"method": "PET-OMATPES (a learned potential that was trained on r²SCAN), at its own relaxed structure and not DFT's", "program": "UPET 0.3.1; MACE 0.3.16; ASE 3.30", "calculation": "a look by learned potentials", "values": {"volume": 20.17}, "minus_measured": {"volume": -0.02}, "vCPU_hours": 0.21, "longest_run": "The learned potentials MACE-MPA-0, PET-MAD, PET-OMat and PET-OMATPES, relaxation in each (2 atoms): 31 s on 4 vCPUs (AMD EPYC)", "time_is_shared_with": ["PET-MAD", "PET-OMat", "MACE-MPA-0"]}], "the local density approximation": [{"method": "LDA", "program": "our DFT code", "values": {"volume": 19.27, "a": 3.182, "c": 11.417}, "minus_measured": {"volume": -0.92, "a": -0.049, "c": -0.189}, "volume_above_measured_percent": -4.6, "vCPU_hours": 0.057, "longest_run": "Our DFT code, LDA relaxation (3 atoms, 3,888 k-points, 4 steps): 14 s on 4 vCPUs (AMD EPYC)"}], "GGAs": [{"method": "AM05", "program": "VASP 6.6.1", "values": {"volume": 19.75, "a": 3.204, "c": 11.549}, "minus_measured": {"volume": -0.44, "a": -0.027, "c": -0.057}, "volume_above_measured_percent": -2.2}, {"method": "BLYP", "program": "our DFT code", "values": {"volume": 21.47, "a": 3.295, "c": 11.86}, "minus_measured": {"volume": 1.28, "a": 0.064, "c": 0.254}, "volume_above_measured_percent": 6.3, "vCPU_hours": 0.058, "longest_run": "Our DFT code, BLYP relaxation (3 atoms, 3,200 k-points, 3 steps): 13 s on 4 vCPUs (AMD EPYC)"}, {"method": "PBE", "program": "VASP 6.6.1", "values": {"volume": 20.59, "a": 3.248, "c": 11.715}, "minus_measured": {"volume": 0.4, "a": 0.017, "c": 0.109}, "volume_above_measured_percent": 2.0}, {"method": "PBE", "program": "our DFT code", "values": {"volume": 20.65, "a": 3.249, "c": 11.736}, "minus_measured": {"volume": 0.46, "a": 0.018, "c": 0.13}, "volume_above_measured_percent": 2.3, "vCPU_hours": 0.056, "longest_run": "Our DFT code, PBE relaxation (3 atoms, 3,200 k-points, 4 steps): 15 s on 4 vCPUs (AMD EPYC)"}, {"method": "PBEsol", "program": "our DFT code", "values": {"volume": 19.83, "a": 3.209, "c": 11.556}, "minus_measured": {"volume": -0.36, "a": -0.022, "c": -0.05}, "volume_above_measured_percent": -1.8, "vCPU_hours": 0.054, "longest_run": "Our DFT code, PBEsol relaxation (3 atoms, 3,888 k-points, 4 steps): 14 s on 4 vCPUs (AMD EPYC)"}, {"method": "PBEsol", "program": "VASP 6.6.1", "values": {"volume": 19.79, "a": 3.206, "c": 11.547}, "minus_measured": {"volume": -0.4, "a": -0.025, "c": -0.059}, "volume_above_measured_percent": -2.0}, {"method": "revPBE", "program": "our DFT code", "values": {"volume": 21.0, "a": 3.266, "c": 11.814}, "minus_measured": {"volume": 0.81, "a": 0.035, "c": 0.208}, "volume_above_measured_percent": 4.0, "vCPU_hours": 0.051, "longest_run": "Our DFT code, revPBE relaxation (3 atoms, 3,200 k-points, 3 steps): 12 s on 4 vCPUs (AMD EPYC)"}, {"method": "RPBE", "program": "our DFT code", "values": {"volume": 21.14, "a": 3.273, "c": 11.843}, "minus_measured": {"volume": 0.95, "a": 0.042, "c": 0.237}, "volume_above_measured_percent": 4.7, "vCPU_hours": 0.054, "longest_run": "Our DFT code, RPBE relaxation (3 atoms, 3,200 k-points, 4 steps): 13 s on 4 vCPUs (AMD EPYC)"}], "GGAs with dispersion forces": [{"method": "BEEF-vdW", "program": "VASP 6.6.1", "values": {"volume": 20.76, "a": 3.251, "c": 11.784}, "minus_measured": {"volume": 0.57, "a": 0.02, "c": 0.178}, "volume_above_measured_percent": 2.8}, {"method": "optB86b-vdW", "program": "VASP 6.6.1", "values": {"volume": 20.07, "a": 3.224, "c": 11.586}, "minus_measured": {"volume": -0.12, "a": -0.007, "c": -0.02}, "volume_above_measured_percent": -0.6}, {"method": "optB88-vdW", "program": "VASP 6.6.1", "values": {"volume": 20.37, "a": 3.24, "c": 11.638}, "minus_measured": {"volume": 0.18, "a": 0.009, "c": 0.032}, "volume_above_measured_percent": 0.9}, {"method": "PBE+D3", "program": "our DFT code", "values": {"volume": 20.02, "a": 3.215, "c": 11.621}, "minus_measured": {"volume": -0.17, "a": -0.016, "c": 0.015}, "volume_above_measured_percent": -0.8, "vCPU_hours": 0.059, "longest_run": "Our DFT code, PBE+D3 relaxation (3 atoms, 3,888 k-points, 5 steps): 18 s on 4 vCPUs (AMD EPYC)"}, {"method": "rev-vdW-DF2", "program": "VASP 6.6.1", "values": {"volume": 20.12, "a": 3.227, "c": 11.594}, "minus_measured": {"volume": -0.07, "a": -0.004, "c": -0.012}, "volume_above_measured_percent": -0.3}, {"method": "revPBE+D3", "program": "our DFT code", "values": {"volume": 19.85, "a": 3.202, "c": 11.616}, "minus_measured": {"volume": -0.34, "a": -0.029, "c": 0.01}, "volume_above_measured_percent": -1.7, "vCPU_hours": 0.06, "longest_run": "Our DFT code, revPBE+D3 relaxation (3 atoms, 3,888 k-points, 5 steps): 18 s on 4 vCPUs (AMD EPYC)"}, {"method": "rVV10", "program": "VASP 6.6.1", "values": {"volume": 20.92, "a": 3.263, "c": 11.79}, "minus_measured": {"volume": 0.73, "a": 0.032, "c": 0.184}, "volume_above_measured_percent": 3.6}, {"method": "vdW-DF-cx", "program": "VASP 6.6.1", "values": {"volume": 19.83, "a": 3.21, "c": 11.542}, "minus_measured": {"volume": -0.36, "a": -0.021, "c": -0.064}, "volume_above_measured_percent": -1.8}, {"method": "vdW-DF2", "program": "VASP 6.6.1", "values": {"volume": 21.94, "a": 3.315, "c": 11.982}, "minus_measured": {"volume": 1.75, "a": 0.084, "c": 0.376}, "volume_above_measured_percent": 8.6}, {"method": "vdW-DF3-opt2", "program": "VASP 6.6.1", "values": {"volume": 20.05, "a": 3.224, "c": 11.577}, "minus_measured": {"volume": -0.14, "a": -0.007, "c": -0.029}, "volume_above_measured_percent": -0.7}], "meta-GGAs": [{"method": "LAK", "program": "VASP 6.6.1", "values": {"volume": 21.07, "a": 3.267, "c": 11.848}, "minus_measured": {"volume": 0.88, "a": 0.036, "c": 0.242}, "volume_above_measured_percent": 4.4}, {"method": "MS2", "program": "VASP 6.6.1", "values": {"volume": 19.74, "a": 3.205, "c": 11.53}, "minus_measured": {"volume": -0.45, "a": -0.026, "c": -0.076}, "volume_above_measured_percent": -2.3}, {"method": "OFR2", "program": "VASP 6.6.1", "values": {"volume": 19.89, "a": 3.21, "c": 11.581}, "minus_measured": {"volume": -0.3, "a": -0.021, "c": -0.025}, "volume_above_measured_percent": -1.5}, {"method": "revTPSS", "program": "VASP 6.6.1", "values": {"volume": 19.85, "a": 3.21, "c": 11.56}, "minus_measured": {"volume": -0.34, "a": -0.021, "c": -0.046}, "volume_above_measured_percent": -1.7}, {"method": "r²SCAN", "program": "our DFT code", "values": {"volume": 20.3, "a": 3.228, "c": 11.683}, "minus_measured": {"volume": 0.11, "a": -0.003, "c": 0.077}, "volume_above_measured_percent": 0.5, "vCPU_hours": 0.1, "longest_run": "Our DFT code, r²SCAN single point with density of states (3 atoms, 3,087 k-points): 13 s on 4 vCPUs (AMD EPYC)"}, {"method": "r²SCAN", "program": "VASP 6.6.1", "values": {"volume": 20.19, "a": 3.224, "c": 11.657}, "minus_measured": {"volume": 0.0, "a": -0.007, "c": 0.051}, "volume_above_measured_percent": 0.0}, {"method": "r²SCAN", "program": "ABINIT 10.8.3", "values": {"volume": 20.26, "a": 3.227, "c": 11.674}, "minus_measured": {"volume": 0.07, "a": -0.004, "c": 0.068}, "volume_above_measured_percent": 0.3}, {"method": "r²SCAN+D3", "program": "our DFT code", "values": {"volume": 20.02, "a": 3.213, "c": 11.635}, "minus_measured": {"volume": -0.17, "a": -0.018, "c": 0.029}, "volume_above_measured_percent": -0.9, "vCPU_hours": 0.073, "longest_run": "Our DFT code, r²SCAN+D3 single point with band energies (3 atoms, 800 k-points, bands at 278 k-points): 10 s on 4 vCPUs (AMD EPYC)"}, {"method": "r²SCAN+D4", "program": "our DFT code", "values": {"volume": 20.19, "a": 3.223, "c": 11.658}, "minus_measured": {"volume": 0.0, "a": -0.008, "c": 0.052}, "volume_above_measured_percent": 0.0, "vCPU_hours": 0.092, "longest_run": "Our DFT code, r²SCAN+D4 relaxation (3 atoms, 3,456 k-points, 4 steps): 10 s on 16 vCPUs (Intel Xeon)"}, {"method": "r²SCAN+rVV10", "program": "our DFT code", "values": {"volume": 20.05, "a": 3.215, "c": 11.638}, "minus_measured": {"volume": -0.14, "a": -0.016, "c": 0.032}, "volume_above_measured_percent": -0.7, "vCPU_hours": 0.098, "longest_run": "Our DFT code, r²SCAN+rVV10 single point with density of states (3 atoms, 3,087 k-points): 12 s on 4 vCPUs (AMD EPYC)"}, {"method": "r²SCAN-L", "program": "VASP 6.6.1", "values": {"volume": 20.51, "a": 3.237, "c": 11.742}, "minus_measured": {"volume": 0.32, "a": 0.006, "c": 0.136}, "volume_above_measured_percent": 1.6}, {"method": "SCAN", "program": "VASP 6.6.1", "values": {"volume": 19.67, "a": 3.206, "c": 11.483}, "minus_measured": {"volume": -0.52, "a": -0.025, "c": -0.123}, "volume_above_measured_percent": -2.6}], "hybrid functionals": [{"method": "B3LYP", "program": "our DFT code", "values": {"volume": 21.14, "a": 3.267, "c": 11.885}, "minus_measured": {"volume": 0.95, "a": 0.036, "c": 0.279}, "volume_above_measured_percent": 4.7, "vCPU_hours": 67, "longest_run": "Our DFT code, B3LYP relaxation (3 atoms, 512 k-points, 5 steps): 4.2 h on 16 vCPUs (Intel Xeon)"}, {"method": "HSE06", "program": "our DFT code", "values": {"volume": 20.52, "a": 3.236, "c": 11.758}, "minus_measured": {"volume": 0.33, "a": 0.005, "c": 0.152}, "volume_above_measured_percent": 1.6, "vCPU_hours": 29, "longest_run": "Our DFT code, HSE06 relaxation (3 atoms, 512 k-points, 4 steps): 1.8 h on 16 vCPUs (AMD EPYC)"}, {"method": "HSE06", "program": "VASP 6.6.1", "values": {"volume": 20.31, "a": 3.24, "c": 11.611}, "minus_measured": {"volume": 0.12, "a": 0.009, "c": 0.005}, "volume_above_measured_percent": 0.6}, {"method": "HSE06+D3", "program": "our DFT code", "values": {"volume": 19.62, "a": 3.187, "c": 11.591}, "minus_measured": {"volume": -0.57, "a": -0.044, "c": -0.015}, "volume_above_measured_percent": -2.9, "vCPU_hours": 96, "longest_run": "Our DFT code, HSE06+D3 relaxation (3 atoms, 512 k-points, 5 steps): 6.0 h on 16 vCPUs (Intel Xeon)"}, {"method": "HSEsol", "program": "our DFT code", "values": {"volume": 19.97, "a": 3.207, "c": 11.648}, "minus_measured": {"volume": -0.22, "a": -0.024, "c": 0.042}, "volume_above_measured_percent": -1.1, "vCPU_hours": 1.2, "longest_run": "Our DFT code, HSEsol relaxation (3 atoms, 512 k-points, 5 steps): 4.2 min on 16 vCPUs (Intel Xeon)"}, {"method": "PBE0", "program": "our DFT code", "values": {"volume": 20.52, "a": 3.239, "c": 11.741}, "minus_measured": {"volume": 0.33, "a": 0.008, "c": 0.135}, "volume_above_measured_percent": 1.6, "vCPU_hours": 81, "longest_run": "Our DFT code, PBE0 relaxation (3 atoms, 512 k-points, 5 steps): 5.1 h on 16 vCPUs (Intel Xeon)"}, {"method": "r²SCAN0", "program": "our DFT code", "values": {"volume": 20.33, "a": 3.228, "c": 11.704}, "minus_measured": {"volume": 0.14, "a": -0.003, "c": 0.098}, "volume_above_measured_percent": 0.7, "vCPU_hours": 32, "longest_run": "Our DFT code, r²SCAN0 relaxation (3 atoms, 512 k-points, 4 steps): 2.0 h on 16 vCPUs (AMD EPYC)"}, {"method": "r²SCANh", "program": "our DFT code", "values": {"volume": 20.3, "a": 3.228, "c": 11.693}, "minus_measured": {"volume": 0.11, "a": -0.003, "c": 0.087}, "volume_above_measured_percent": 0.6, "vCPU_hours": 16, "longest_run": "Our DFT code, r²SCANh relaxation (3 atoms, 512 k-points, 4 steps): 61 min on 16 vCPUs (Intel Xeon)"}]}}